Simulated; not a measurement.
{"formula": "ZnCr2Se4", "space_group": "Fd-3m", "property": "permittivity and refractive index", "units": {}, "notes": ["The starting structure is a calculated one from the Materials Project, with 14 atoms in the primitive cell.", "Each ground state has the lowest of a few collinear magnetic orders, which needn't be the real crystal's.", "A method without structure_from relaxed the crystal itself. Its time sums all of its runs on this crystal, with any search of magnetic orders. A method with structure_from starts from that ground state, whose runs its time leaves out, and so does one with relaxed_again_from, which then relaxes the crystal by its own method. Runs on elements and free atoms, which many crystals share, are mostly left out too. Machines differ, so like runs' times can differ severalfold. K-points are counted before symmetry."], "measured": [{"quantity": "electronic permittivity", "value": 8, "conditions": "at room temperature, by infrared reflectivity, on a single crystal", "source": "Rudolf et al., arXiv:0807.2935, 2008"}], "calculated": {"hybrid functionals": [{"method": "r²SCAN with independent particles and HSE06's gap", "program": "dft", "structure_from": "r²SCAN", "calculation": "an absorption spectrum", "magnetic_order_of_its_ground_state": "ferromagnetic", "notes": ["Those differ slightly, which adds to the error of any difference between the runs, and can by itself fail a check."], "values": {"electronic permittivity": 9.0}, "minus_measured": {"electronic permittivity": 1.0}, "vCPU_hours": 1.8, "longest_run": "r²SCAN single point with independent-particle optics (14 atoms, 128 k-points, 76 empty bands, spin-polarised): 10 min on 4 vCPUs (AMD EPYC)"}]}}